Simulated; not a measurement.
{"formula": "NaI", "space_group": "Fm-3m", "property": "cell", "units": {"volume": "Å³ per atom", "a": "Å"}, "notes": ["The measured volume is a single paper's, mostly at room temperature, and other papers' can differ from it by 1 or 2%.", "A calculated cell leaves out zero-point and thermal expansion, unless its method names them.", "The starting structure is a measured one from the Crystallography Open Database, with 2 atoms in the primitive cell.", "A method without structure_from relaxed the crystal itself. Its time sums all of its runs on this crystal, with any search of magnetic orders. A method with structure_from starts from that ground state, whose runs its time leaves out, and so does one with relaxed_again_from, which then relaxes the crystal by its own method. Runs on elements and free atoms, which many crystals share, are mostly left out too. Machines differ, so like runs' times can differ severalfold. K-points are counted before symmetry."], "measured": [{"quantity": "volume", "value": 33.9, "conditions": "at an unlisted temperature", "source": "Wyckoff, Crystal Structures, volume 1, 1963; COD 9008681"}, {"quantity": "a", "value": 6.473, "conditions": "at an unlisted temperature", "source": "Wyckoff, Crystal Structures, volume 1, 1963; COD 9008681"}], "calculated": {"learned potentials": [{"method": "MACE-MPA-0 (a learned potential that was trained on PBE), at its own relaxed structure and not DFT's", "program": "UPET 0.3.1; MACE 0.3.16; ASE 3.30", "calculation": "a look by learned potentials", "values": {"volume": 34.87}, "minus_measured": {"volume": 0.97}, "vCPU_hours": 0.2, "longest_run": "The learned potentials MACE-MPA-0, PET-MAD, PET-OMat and PET-OMATPES, relaxation in each (6 atoms): 36 s on 4 vCPUs (AMD EPYC)", "time_is_shared_with": ["PET-MAD", "PET-OMATPES", "PET-OMat"]}, {"method": "PET-MAD (a learned potential that was trained on r²SCAN), at its own relaxed structure and not DFT's", "program": "UPET 0.3.1; MACE 0.3.16; ASE 3.30", "calculation": "a look by learned potentials", "values": {"volume": 33.12}, "minus_measured": {"volume": -0.78}, "vCPU_hours": 0.2, "longest_run": "The learned potentials MACE-MPA-0, PET-MAD, PET-OMat and PET-OMATPES, relaxation in each (6 atoms): 36 s on 4 vCPUs (AMD EPYC)", "time_is_shared_with": ["PET-OMATPES", "PET-OMat", "MACE-MPA-0"]}, {"method": "PET-OMat (a learned potential that was trained on PBE), at its own relaxed structure and not DFT's", "program": "UPET 0.3.1; MACE 0.3.16; ASE 3.30", "calculation": "a look by learned potentials", "values": {"volume": 34.94}, "minus_measured": {"volume": 1.04}, "vCPU_hours": 0.2, "longest_run": "The learned potentials MACE-MPA-0, PET-MAD, PET-OMat and PET-OMATPES, relaxation in each (6 atoms): 36 s on 4 vCPUs (AMD EPYC)", "time_is_shared_with": ["PET-MAD", "PET-OMATPES", "MACE-MPA-0"]}, {"method": "PET-OMATPES (a learned potential that was trained on r²SCAN), at its own relaxed structure and not DFT's", "program": "UPET 0.3.1; MACE 0.3.16; ASE 3.30", "calculation": "a look by learned potentials", "values": {"volume": 33.48}, "minus_measured": {"volume": -0.42}, "vCPU_hours": 0.2, "longest_run": "The learned potentials MACE-MPA-0, PET-MAD, PET-OMat and PET-OMATPES, relaxation in each (6 atoms): 36 s on 4 vCPUs (AMD EPYC)", "time_is_shared_with": ["PET-MAD", "PET-OMat", "MACE-MPA-0"]}], "the local density approximation": [{"method": "LDA", "program": "our DFT code", "values": {"volume": 30.67, "a": 6.26}, "minus_measured": {"volume": -3.23, "a": -0.213}, "volume_above_measured_percent": -9.5, "vCPU_hours": 0.0089, "longest_run": "Our DFT code, LDA single point (2 atoms, 5×5×5 k-mesh, spin-polarised): 3 s on 4 vCPUs (Intel Xeon)"}], "GGAs": [{"method": "AM05", "program": "VASP 6.6.1", "values": {"volume": 34.53, "a": 6.513}, "minus_measured": {"volume": 0.63, "a": 0.04}, "volume_above_measured_percent": 1.9}, {"method": "BLYP", "program": "our DFT code", "values": {"volume": 36.98, "a": 6.663}, "minus_measured": {"volume": 3.08, "a": 0.19}, "volume_above_measured_percent": 9.1, "vCPU_hours": 0.023, "longest_run": "Our DFT code, BLYP relaxation (2 atoms, 5×5×5 k-mesh, 4 steps): 12 s on 4 vCPUs (Intel Xeon)"}, {"method": "PBE", "program": "VASP 6.6.1", "values": {"volume": 34.86, "a": 6.533}, "minus_measured": {"volume": 0.96, "a": 0.06}, "volume_above_measured_percent": 2.8}, {"method": "PBE", "program": "our DFT code", "values": {"volume": 34.8, "a": 6.53}, "minus_measured": {"volume": 0.9, "a": 0.057}, "volume_above_measured_percent": 2.7, "vCPU_hours": 0.0078, "longest_run": "Our DFT code, PBE single point (2 atoms, 5×5×5 k-mesh, spin-polarised): 2 s on 4 vCPUs (Intel Xeon)"}, {"method": "PBEsol", "program": "our DFT code", "values": {"volume": 32.84, "a": 6.405}, "minus_measured": {"volume": -1.06, "a": -0.068}, "volume_above_measured_percent": -3.1, "vCPU_hours": 0.014, "longest_run": "Our DFT code, PBEsol relaxation (2 atoms, 5×5×5 k-mesh, 4 steps): 9 s on 4 vCPUs (Intel Xeon)"}, {"method": "PBEsol", "program": "VASP 6.6.1", "values": {"volume": 33.03, "a": 6.417}, "minus_measured": {"volume": -0.87, "a": -0.056}, "volume_above_measured_percent": -2.6}, {"method": "revPBE", "program": "our DFT code", "values": {"volume": 37.31, "a": 6.683}, "minus_measured": {"volume": 3.41, "a": 0.21}, "volume_above_measured_percent": 10.1, "vCPU_hours": 0.018, "longest_run": "Our DFT code, revPBE relaxation (2 atoms, 8×8×8 k-mesh, 3 steps): 7 s on 4 vCPUs (Intel Xeon)"}, {"method": "RPBE", "program": "our DFT code", "values": {"volume": 37.66, "a": 6.704}, "minus_measured": {"volume": 3.76, "a": 0.231}, "volume_above_measured_percent": 11.1, "vCPU_hours": 0.027, "longest_run": "Our DFT code, RPBE relaxation (2 atoms, 8×8×8 k-mesh, 3 steps): 12 s on 4 vCPUs (Intel Xeon)"}, {"method": "PBEsol, at 300 K with vibrations, on the crystal relaxed again in that", "program": "Our DFT code; the learned potential PET-OMAD; the learned potential PET-MAD; the learned potential PET-OMat", "relaxed_again_from": "r²SCAN+rVV10", "calculation": "quasi-harmonic phonons", "notes": ["Learned potentials only chose its wavevectors and screened its stability."], "values": {"volume": 34.2}, "details": {"volume": "and 32.84 without them"}, "minus_measured": {"volume": 0.3}, "vCPU_hours": 0.25, "longest_run": "Our DFT code, PBEsol single point (8 atoms, 45 k-points): 17 s on 4 vCPUs (Intel Xeon)"}], "GGAs with dispersion forces": [{"method": "BEEF-vdW", "program": "VASP 6.6.1", "values": {"volume": 34.92, "a": 6.537}, "minus_measured": {"volume": 1.02, "a": 0.064}, "volume_above_measured_percent": 3.0}, {"method": "optB86b-vdW", "program": "VASP 6.6.1", "values": {"volume": 33.31, "a": 6.435}, "minus_measured": {"volume": -0.59, "a": -0.038}, "volume_above_measured_percent": -1.7}, {"method": "optB88-vdW", "program": "VASP 6.6.1", "values": {"volume": 33.43, "a": 6.443}, "minus_measured": {"volume": -0.47, "a": -0.03}, "volume_above_measured_percent": -1.4}, {"method": "PBE+D3", "program": "our DFT code", "values": {"volume": 32.15, "a": 6.359}, "minus_measured": {"volume": -1.75, "a": -0.114}, "volume_above_measured_percent": -5.2, "vCPU_hours": 0.0089, "longest_run": "Our DFT code, PBE+D3 single point (2 atoms, 5×5×5 k-mesh, spin-polarised): 2 s on 4 vCPUs (Intel Xeon)"}, {"method": "rev-vdW-DF2", "program": "VASP 6.6.1", "values": {"volume": 33.41, "a": 6.442}, "minus_measured": {"volume": -0.49, "a": -0.031}, "volume_above_measured_percent": -1.4}, {"method": "revPBE+D3", "program": "our DFT code", "values": {"volume": 31.85, "a": 6.339}, "minus_measured": {"volume": -2.05, "a": -0.134}, "volume_above_measured_percent": -6.1, "vCPU_hours": 0.014, "longest_run": "Our DFT code, revPBE+D3 relaxation (2 atoms, 5×5×5 k-mesh, 4 steps): 6 s on 4 vCPUs (Intel Xeon)"}, {"method": "rVV10", "program": "VASP 6.6.1", "values": {"volume": 33.5, "a": 6.447}, "minus_measured": {"volume": -0.4, "a": -0.026}, "volume_above_measured_percent": -1.2}, {"method": "vdW-DF-cx", "program": "VASP 6.6.1", "values": {"volume": 33.76, "a": 6.464}, "minus_measured": {"volume": -0.14, "a": -0.009}, "volume_above_measured_percent": -0.4}, {"method": "vdW-DF2", "program": "VASP 6.6.1", "values": {"volume": 35.46, "a": 6.571}, "minus_measured": {"volume": 1.56, "a": 0.098}, "volume_above_measured_percent": 4.6}, {"method": "vdW-DF3-opt2", "program": "VASP 6.6.1", "values": {"volume": 32.93, "a": 6.411}, "minus_measured": {"volume": -0.97, "a": -0.062}, "volume_above_measured_percent": -2.9}], "meta-GGAs": [{"method": "LAK", "program": "VASP 6.6.1", "values": {"volume": 33.93, "a": 6.475}, "minus_measured": {"volume": 0.03, "a": 0.002}, "volume_above_measured_percent": 0.1}, {"method": "MS2", "program": "VASP 6.6.1", "values": {"volume": 33.38, "a": 6.44}, "minus_measured": {"volume": -0.52, "a": -0.033}, "volume_above_measured_percent": -1.5}, {"method": "OFR2", "program": "VASP 6.6.1", "values": {"volume": 32.44, "a": 6.379}, "minus_measured": {"volume": -1.46, "a": -0.094}, "volume_above_measured_percent": -4.3}, {"method": "revTPSS", "program": "VASP 6.6.1", "values": {"volume": 34.3, "a": 6.498}, "minus_measured": {"volume": 0.4, "a": 0.025}, "volume_above_measured_percent": 1.2}, {"method": "r²SCAN", "program": "our DFT code", "values": {"volume": 33.71, "a": 6.461}, "minus_measured": {"volume": -0.19, "a": -0.012}, "volume_above_measured_percent": -0.6, "vCPU_hours": 0.014, "longest_run": "Our DFT code, r²SCAN single point with band energies (2 atoms, 5×5×5 k-mesh, bands at 2 k-points): 5 s on 4 vCPUs (Intel Xeon)"}, {"method": "r²SCAN", "program": "VASP 6.6.1", "values": {"volume": 33.66, "a": 6.458}, "minus_measured": {"volume": -0.24, "a": -0.015}, "volume_above_measured_percent": -0.7}, {"method": "r²SCAN", "program": "ABINIT 10.8.3", "values": {"volume": 33.94, "a": 6.476}, "minus_measured": {"volume": 0.04, "a": 0.003}, "volume_above_measured_percent": 0.1}, {"method": "r²SCAN+D3", "program": "our DFT code", "values": {"volume": 32.62, "a": 6.39}, "minus_measured": {"volume": -1.28, "a": -0.083}, "volume_above_measured_percent": -3.8, "vCPU_hours": 0.024, "longest_run": "Our DFT code, r²SCAN+D3 single point with band energies (2 atoms, 5×5×5 k-mesh, bands at 47 k-points): 8 s on 4 vCPUs (Intel Xeon)"}, {"method": "r²SCAN+D4", "program": "our DFT code", "values": {"volume": 33.23, "a": 6.43}, "minus_measured": {"volume": -0.67, "a": -0.043}, "volume_above_measured_percent": -2.0, "vCPU_hours": 0.016, "longest_run": "Our DFT code, r²SCAN+D4 relaxation (2 atoms, 5×5×5 k-mesh, 4 steps): 4 s on 4 vCPUs (Intel Xeon)"}, {"method": "r²SCAN+rVV10", "program": "our DFT code", "values": {"volume": 32.72, "a": 6.397}, "minus_measured": {"volume": -1.18, "a": -0.076}, "volume_above_measured_percent": -3.5, "vCPU_hours": 0.027, "longest_run": "Our DFT code, r²SCAN+rVV10 single point with band energies (2 atoms, 5×5×5 k-mesh, bands at 47 k-points): 7 s on 4 vCPUs (Intel Xeon)"}, {"method": "r²SCAN-L", "program": "VASP 6.6.1", "values": {"volume": 33.26, "a": 6.432}, "minus_measured": {"volume": -0.64, "a": -0.041}, "volume_above_measured_percent": -1.9}, {"method": "SCAN", "program": "VASP 6.6.1", "values": {"volume": 33.29, "a": 6.434}, "minus_measured": {"volume": -0.61, "a": -0.039}, "volume_above_measured_percent": -1.8}, {"method": "r²SCAN+rVV10, at 300 K with vibrations", "program": "Our DFT code; the learned potential PET-OMAD; the learned potential PET-MAD; the learned potential PET-OMat", "structure_from": "r²SCAN+rVV10", "calculation": "quasi-harmonic phonons", "notes": ["Learned potentials only chose its wavevectors and screened its stability."], "values": {"volume": 33.9}, "details": {"volume": "and 32.72 without them"}, "minus_measured": {"volume": 0.0}, "vCPU_hours": 2.8, "longest_run": "Our DFT code, r²SCAN+rVV10 single point (8 atoms, 45 k-points): 4.5 min on 4 vCPUs (Intel Xeon)"}], "hybrid functionals": [{"method": "B3LYP", "program": "our DFT code", "values": {"volume": 35.7, "a": 6.586}, "minus_measured": {"volume": 1.8, "a": 0.113}, "volume_above_measured_percent": 5.3, "vCPU_hours": 0.052, "longest_run": "Our DFT code, B3LYP relaxation (2 atoms, 4×4×4 k-mesh, 4 steps): 7 s on 16 vCPUs (Intel Xeon)"}, {"method": "HSE06", "program": "our DFT code", "values": {"volume": 34.23, "a": 6.494}, "minus_measured": {"volume": 0.33, "a": 0.021}, "volume_above_measured_percent": 1.0, "vCPU_hours": 0.23, "longest_run": "Our DFT code, HSE06 relaxation (2 atoms, 4×4×4 k-mesh, 4 steps): 43 s on 16 vCPUs (Intel Xeon)"}, {"method": "HSE06", "program": "VASP 6.6.1", "values": {"volume": 34.17, "a": 6.49}, "minus_measured": {"volume": 0.27, "a": 0.017}, "volume_above_measured_percent": 0.8}, {"method": "HSE06+D3", "program": "our DFT code", "values": {"volume": 31.0, "a": 6.283}, "minus_measured": {"volume": -2.9, "a": -0.19}, "volume_above_measured_percent": -8.6, "vCPU_hours": 0.33, "longest_run": "Our DFT code, HSE06+D3 relaxation (2 atoms, 4×4×4 k-mesh, 4 steps): 45 s on 16 vCPUs (Intel Xeon)"}, {"method": "HSEsol", "program": "our DFT code", "values": {"volume": 32.82, "a": 6.403}, "minus_measured": {"volume": -1.08, "a": -0.07}, "volume_above_measured_percent": -3.2, "vCPU_hours": 0.12, "longest_run": "Our DFT code, HSEsol relaxation (2 atoms, 4×4×4 k-mesh, 4 steps): 22 s on 16 vCPUs (Intel Xeon)"}, {"method": "PBE0", "program": "our DFT code", "values": {"volume": 34.14, "a": 6.488}, "minus_measured": {"volume": 0.24, "a": 0.015}, "volume_above_measured_percent": 0.7, "vCPU_hours": 0.08, "longest_run": "Our DFT code, PBE0 relaxation (2 atoms, 4×4×4 k-mesh, 4 steps): 9 s on 16 vCPUs (Intel Xeon)"}, {"method": "r²SCAN0", "program": "our DFT code", "values": {"volume": 33.6, "a": 6.454}, "minus_measured": {"volume": -0.3, "a": -0.019}, "volume_above_measured_percent": -0.9, "vCPU_hours": 0.082, "longest_run": "Our DFT code, r²SCAN0 relaxation (2 atoms, 4×4×4 k-mesh, 3 steps): 7 s on 16 vCPUs (Intel Xeon)"}, {"method": "r²SCANh", "program": "our DFT code", "values": {"volume": 33.71, "a": 6.461}, "minus_measured": {"volume": -0.19, "a": -0.012}, "volume_above_measured_percent": -0.6, "vCPU_hours": 0.05, "longest_run": "Our DFT code, r²SCAN single point with band energies (2 atoms, 5×5×5 k-mesh, bands at 2 k-points): 5 s on 4 vCPUs (Intel Xeon)"}], "quantum Monte Carlo and coupled clusters": [{"method": "AFQMC", "program": "Our DFT code; VASP 6.6.1", "structure_from": "r²SCAN+rVV10", "calculation": "AFQMC on the volume", "qualified_as": {"volume": "in a supercell of 8 atoms, carried to the infinite crystal by the RPA"}, "uncertainty_of_the_calculation": {"volume": 0.44}, "notes": ["Our DFT code calculated the energy by auxiliary-field quantum Monte Carlo (AFQMC) at 29.61, 32.72 and 36.17 Å³ per atom, in a supercell of 8 atoms at one k-point, with a basis made from PBEsol's orbitals. VASP carried it to the infinite crystal by the random-phase approximation (RPA) on Hartree–Fock orbitals."], "values": {"volume": 33.01}, "minus_measured": {"volume": -0.89}}]}}